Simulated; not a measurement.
{"formula": "Cs2ZnGe3Se8", "space_group": "P2_12_12_1", "property": "cell", "units": {"volume": "Å³ per atom", "a": "Å", "b": "Å", "c": "Å"}, "notes": ["The measured volume is a single paper's, mostly at room temperature, and other papers' can differ from it by 1 or 2%.", "A calculated cell leaves out zero-point and thermal expansion, unless its method names them.", "The starting structure is a measured one from the Crystallography Open Database, with 56 atoms in the primitive cell.", "A method without structure_from relaxed the crystal itself. Its time sums all of its runs on this crystal, with any search of magnetic orders. A method with structure_from starts from that ground state, whose runs its time leaves out, and so does one with relaxed_again_from, which then relaxes the crystal by its own method. Runs on elements and free atoms, which many crystals share, are mostly left out too. Machines differ, so like runs' times can differ severalfold. K-points are counted before symmetry."], "caution": "Some of these results are doubtful; see the notes after them.", "measured": [{"quantity": "volume", "value": 30.14, "conditions": "at an unlisted temperature", "source": "Morris et al., Chemistry of Materials, 2013; COD 4001807"}, {"quantity": "a", "value": 7.576, "conditions": "at an unlisted temperature", "source": "Morris et al., Chemistry of Materials, 2013; COD 4001807"}, {"quantity": "b", "value": 12.619, "conditions": "at an unlisted temperature", "source": "Morris et al., Chemistry of Materials, 2013; COD 4001807"}, {"quantity": "c", "value": 17.654, "conditions": "at an unlisted temperature", "source": "Morris et al., Chemistry of Materials, 2013; COD 4001807"}], "calculated": {"the local density approximation": [{"method": "LDA", "program": "our DFT code", "values": {"volume": 27.57, "a": 7.428, "b": 11.995, "c": 17.331}, "minus_measured": {"volume": -2.57, "a": -0.148, "b": -0.624, "c": -0.323}, "volume_above_measured_percent": -8.5, "vCPU_hours": 1.2, "longest_run": "Our DFT code, LDA single point (56 atoms, 36 k-points): 81 s on 16 vCPUs (AMD EPYC)"}], "GGAs": [{"method": "AM05", "program": "VASP 6.6.1", "caution": "Some of these results are doubtful; see the notes after them.", "values": {"volume": 33.3, "a": 7.613, "b": 13.783, "c": 17.772}, "minus_measured": {"volume": 3.16, "a": 0.037, "b": 1.164, "c": 0.118}, "volume_above_measured_percent": 10.5}, {"method": "BLYP", "program": "our DFT code", "caution": "Some of these results are doubtful; see the notes after them.", "values": {"volume": 38.54}, "minus_measured": {"volume": 8.4}, "volume_above_measured_percent": 27.9, "vCPU_hours": 2.6, "longest_run": "Our DFT code, BLYP relaxation (56 atoms, 6 k-points, 9 steps): 2.5 min on 16 vCPUs (Intel Xeon)"}, {"method": "PBE", "program": "VASP 6.6.1", "values": {"volume": 34.22, "a": 7.709, "b": 13.785, "c": 18.033}, "minus_measured": {"volume": 4.08, "a": 0.133, "b": 1.166, "c": 0.379}, "volume_above_measured_percent": 13.5}, {"method": "PBE", "program": "our DFT code", "values": {"volume": 34.14, "a": 7.723, "b": 13.803, "c": 17.936}, "minus_measured": {"volume": 4.0, "a": 0.147, "b": 1.184, "c": 0.282}, "volume_above_measured_percent": 13.3, "vCPU_hours": 1.6, "longest_run": "Our DFT code, PBE single point with band energies (56 atoms, 6 k-points, bands at 30 k-points): 2.0 min on 16 vCPUs (AMD EPYC)"}, {"method": "PBEsol", "program": "our DFT code", "values": {"volume": 29.88, "a": 7.55, "b": 12.633, "c": 17.544}, "minus_measured": {"volume": -0.26, "a": -0.026, "b": 0.014, "c": -0.11}, "volume_above_measured_percent": -0.9, "vCPU_hours": 1.4, "longest_run": "Our DFT code, PBEsol single point with band energies (56 atoms, 8 k-points, bands at 27 k-points): 70 s on 16 vCPUs (AMD EPYC)"}, {"method": "PBEsol", "program": "VASP 6.6.1", "values": {"volume": 29.84, "a": 7.54, "b": 12.567, "c": 17.635}, "minus_measured": {"volume": -0.3, "a": -0.036, "b": -0.052, "c": -0.019}, "volume_above_measured_percent": -1.0}, {"method": "revPBE", "program": "our DFT code", "caution": "Some of these results are doubtful; see the notes after them.", "values": {"volume": 38.19}, "minus_measured": {"volume": 8.05}, "volume_above_measured_percent": 26.7, "vCPU_hours": 2.1, "longest_run": "Our DFT code, revPBE single point with band energies (56 atoms, 6 k-points, bands at 30 k-points): 2.1 min on 16 vCPUs (AMD EPYC)"}, {"method": "RPBE", "program": "our DFT code", "caution": "Some of these results are doubtful; see the notes after them.", "values": {"volume": 38.78}, "minus_measured": {"volume": 8.64}, "volume_above_measured_percent": 28.7, "vCPU_hours": 1.9, "longest_run": "Our DFT code, RPBE single point with band energies (56 atoms, 6 k-points, bands at 30 k-points): 93 s on 16 vCPUs (AMD EPYC)"}], "GGAs with dispersion forces": [{"method": "BEEF-vdW", "program": "VASP 6.6.1", "values": {"volume": 34.28, "a": 7.78, "b": 13.559, "c": 18.197}, "minus_measured": {"volume": 4.14, "a": 0.204, "b": 0.94, "c": 0.543}, "volume_above_measured_percent": 13.7}, {"method": "optB86b-vdW", "program": "VASP 6.6.1", "values": {"volume": 29.86, "a": 7.586, "b": 12.388, "c": 17.791}, "minus_measured": {"volume": -0.28, "a": 0.01, "b": -0.231, "c": 0.137}, "volume_above_measured_percent": -0.9}, {"method": "optB88-vdW", "program": "VASP 6.6.1", "values": {"volume": 30.52, "a": 7.632, "b": 12.498, "c": 17.916}, "minus_measured": {"volume": 0.38, "a": 0.056, "b": -0.121, "c": 0.262}, "volume_above_measured_percent": 1.3}, {"method": "PBE+D3", "program": "our DFT code", "values": {"volume": 29.74, "a": 7.585, "b": 12.431, "c": 17.662}, "minus_measured": {"volume": -0.4, "a": 0.009, "b": -0.188, "c": 0.008}, "volume_above_measured_percent": -1.3, "vCPU_hours": 1.2, "longest_run": "Our DFT code, PBE+D3 single point with band energies (56 atoms, 8 k-points, bands at 27 k-points): 69 s on 16 vCPUs (AMD EPYC)"}, {"method": "rev-vdW-DF2", "program": "VASP 6.6.1", "values": {"volume": 30.05, "a": 7.6, "b": 12.424, "c": 17.825}, "minus_measured": {"volume": -0.09, "a": 0.024, "b": -0.195, "c": 0.171}, "volume_above_measured_percent": -0.3}, {"method": "revPBE+D3", "program": "our DFT code", "values": {"volume": 29.23, "a": 7.565, "b": 12.277, "c": 17.625}, "minus_measured": {"volume": -0.91, "a": -0.011, "b": -0.342, "c": -0.029}, "volume_above_measured_percent": -3.0, "vCPU_hours": 1.5, "longest_run": "Our DFT code, revPBE+D3 relaxation (56 atoms, 6 k-points, 8 steps): 1.7 min on 16 vCPUs (AMD EPYC)"}, {"method": "rVV10", "program": "VASP 6.6.1", "values": {"volume": 30.58, "a": 7.664, "b": 12.451, "c": 17.944}, "minus_measured": {"volume": 0.44, "a": 0.088, "b": -0.168, "c": 0.29}, "volume_above_measured_percent": 1.5}, {"method": "vdW-DF-cx", "program": "VASP 6.6.1", "values": {"volume": 29.37, "a": 7.547, "b": 12.317, "c": 17.696}, "minus_measured": {"volume": -0.77, "a": -0.029, "b": -0.302, "c": 0.042}, "volume_above_measured_percent": -2.5}, {"method": "vdW-DF2", "program": "VASP 6.6.1", "values": {"volume": 34.01, "a": 7.882, "b": 13.101, "c": 18.448}, "minus_measured": {"volume": 3.87, "a": 0.306, "b": 0.482, "c": 0.794}, "volume_above_measured_percent": 12.9}, {"method": "vdW-DF3-opt2", "program": "VASP 6.6.1", "values": {"volume": 29.57, "a": 7.573, "b": 12.305, "c": 17.77}, "minus_measured": {"volume": -0.57, "a": -0.003, "b": -0.314, "c": 0.116}, "volume_above_measured_percent": -1.9}], "meta-GGAs": [{"method": "LAK", "program": "VASP 6.6.1", "values": {"volume": 32.46, "a": 7.731, "b": 12.991, "c": 18.102}, "minus_measured": {"volume": 2.32, "a": 0.155, "b": 0.372, "c": 0.448}, "volume_above_measured_percent": 7.7}, {"method": "MS2", "program": "VASP 6.6.1", "values": {"volume": 32.04, "a": 7.624, "b": 13.253, "c": 17.758}, "minus_measured": {"volume": 1.9, "a": 0.048, "b": 0.634, "c": 0.104}, "volume_above_measured_percent": 6.3}, {"method": "revTPSS", "program": "VASP 6.6.1", "values": {"volume": 32.52, "a": 7.637, "b": 13.415, "c": 17.775}, "minus_measured": {"volume": 2.38, "a": 0.061, "b": 0.796, "c": 0.121}, "volume_above_measured_percent": 7.9}, {"method": "r²SCAN", "program": "our DFT code", "values": {"volume": 31.84, "a": 7.645, "b": 13.101, "c": 17.803}, "minus_measured": {"volume": 1.7, "a": 0.069, "b": 0.482, "c": 0.149}, "volume_above_measured_percent": 5.6, "vCPU_hours": 1.6, "longest_run": "Our DFT code, r²SCAN relaxation (56 atoms, 6 k-points, 7 steps): 1.8 min on 16 vCPUs (AMD EPYC)"}, {"method": "r²SCAN", "program": "VASP 6.6.1", "values": {"volume": 31.75, "a": 7.634, "b": 13.046, "c": 17.853}, "minus_measured": {"volume": 1.61, "a": 0.058, "b": 0.427, "c": 0.199}, "volume_above_measured_percent": 5.4}, {"method": "r²SCAN+D3", "program": "our DFT code", "values": {"volume": 30.14, "a": 7.587, "b": 12.577, "c": 17.687}, "minus_measured": {"volume": 0.0, "a": 0.011, "b": -0.042, "c": 0.033}, "volume_above_measured_percent": 0.0, "vCPU_hours": 1.7, "longest_run": "Our DFT code, r²SCAN+D3 single point with band energies (56 atoms, 8 k-points, bands at 27 k-points): 1.7 min on 16 vCPUs (AMD EPYC)"}, {"method": "r²SCAN+D4", "program": "our DFT code", "values": {"volume": 30.61, "a": 7.604, "b": 12.717, "c": 17.727}, "minus_measured": {"volume": 0.47, "a": 0.028, "b": 0.098, "c": 0.073}, "volume_above_measured_percent": 1.6, "vCPU_hours": 1.7, "longest_run": "Our DFT code, r²SCAN+D4 single point (56 atoms, 45 k-points): 86 s on 16 vCPUs (AMD EPYC)"}, {"method": "r²SCAN+rVV10", "program": "our DFT code", "values": {"volume": 29.88, "a": 7.578, "b": 12.493, "c": 17.674}, "minus_measured": {"volume": -0.26, "a": 0.002, "b": -0.126, "c": 0.02}, "volume_above_measured_percent": -0.9, "vCPU_hours": 2.2, "longest_run": "Our DFT code, r²SCAN+rVV10 single point with band energies (56 atoms, 8 k-points, bands at 28 k-points): 2.6 min on 16 vCPUs (AMD EPYC)"}, {"method": "r²SCAN-L", "program": "VASP 6.6.1", "values": {"volume": 31.55, "a": 7.632, "b": 12.966, "c": 17.854}, "minus_measured": {"volume": 1.41, "a": 0.056, "b": 0.347, "c": 0.2}, "volume_above_measured_percent": 4.7}, {"method": "SCAN", "program": "VASP 6.6.1", "values": {"volume": 31.21, "a": 7.615, "b": 12.878, "c": 17.823}, "minus_measured": {"volume": 1.07, "a": 0.039, "b": 0.259, "c": 0.169}, "volume_above_measured_percent": 3.6}], "hybrid functionals": [{"method": "B3LYP", "program": "our DFT code", "caution": "Some of these results are doubtful; see the notes after them.", "values": {"volume": 36.71}, "minus_measured": {"volume": 6.57}, "volume_above_measured_percent": 21.8, "vCPU_hours": 8.9, "longest_run": "Our DFT code, B3LYP single point with band energies (56 atoms, 4 k-points, bands at 1 k-point): 4.4 min on 32 vCPUs (AMD EPYC)"}, {"method": "HSE06", "program": "our DFT code", "values": {"volume": 33.45, "a": 7.663, "b": 13.719, "c": 17.817}, "minus_measured": {"volume": 3.31, "a": 0.087, "b": 1.1, "c": 0.163}, "volume_above_measured_percent": 11.0, "vCPU_hours": 6.2, "longest_run": "Our DFT code, r²SCAN relaxation (56 atoms, 45 k-points, 7 steps): 4.2 min on 16 vCPUs (AMD EPYC)"}, {"method": "HSE06+D3", "program": "our DFT code", "values": {"volume": 28.57, "a": 7.501, "b": 12.207, "c": 17.472}, "minus_measured": {"volume": -1.57, "a": -0.075, "b": -0.412, "c": -0.182}, "volume_above_measured_percent": -5.2, "vCPU_hours": 6.5, "longest_run": "Our DFT code, r²SCAN+rVV10 relaxation (56 atoms, 45 k-points, 7 steps): 5.6 min on 16 vCPUs (AMD EPYC)"}, {"method": "HSEsol", "program": "our DFT code", "values": {"volume": 30.58, "a": 7.563, "b": 12.903, "c": 17.547}, "minus_measured": {"volume": 0.44, "a": -0.013, "b": 0.284, "c": -0.107}, "volume_above_measured_percent": 1.5, "vCPU_hours": 373, "longest_run": "Our DFT code, HSEsol single point with band energies, unfinished (56 atoms, 4 k-points, bands at 2 k-points): 10 h on 32 vCPUs (AMD EPYC)"}, {"method": "PBE0", "program": "our DFT code", "values": {"volume": 33.31, "a": 7.66, "b": 13.687, "c": 17.793}, "minus_measured": {"volume": 3.17, "a": 0.084, "b": 1.068, "c": 0.139}, "volume_above_measured_percent": 10.5, "vCPU_hours": 6.6, "longest_run": "Our DFT code, r²SCAN relaxation (56 atoms, 45 k-points, 7 steps): 4.0 min on 16 vCPUs (AMD EPYC)"}, {"method": "r²SCAN0", "program": "our DFT code", "values": {"volume": 31.7, "a": 7.618, "b": 13.15, "c": 17.722}, "minus_measured": {"volume": 1.56, "a": 0.042, "b": 0.531, "c": 0.068}, "volume_above_measured_percent": 5.2, "vCPU_hours": 8.2, "longest_run": "Our DFT code, r²SCAN relaxation (56 atoms, 45 k-points, 7 steps): 4.5 min on 16 vCPUs (AMD EPYC)"}, {"method": "r²SCANh", "program": "our DFT code", "values": {"volume": 31.79, "a": 7.627, "b": 13.141, "c": 17.763}, "minus_measured": {"volume": 1.65, "a": 0.051, "b": 0.522, "c": 0.109}, "volume_above_measured_percent": 5.5, "vCPU_hours": 8.6, "longest_run": "Our DFT code, r²SCANh relaxation (56 atoms, 2 k-points, 7 steps): 4.7 min on 32 vCPUs (AMD EPYC)"}]}, "without_a_value": [{"methods": ["HSE06 in VASP"], "why": "It gave no result. The cell is over our size limit for HSE06 in VASP, which counts its volume, electrons and k-points."}, {"methods": ["r²SCAN in ABINIT"], "why": "It gave no result. Our own script stopped ABINIT's run of band energies, because its log had been silent for 30 minutes. But ABINIT logs only the first k-point of such a run, so it was probably still working. That is listed as an error, though the stop was ours."}, {"methods": ["OFR2 in VASP"], "why": "Our set-up doesn't run it."}], "notes_on_the_results": {"notes_on_several_methods": [{"methods": ["AM05", "BLYP", "revPBE", "RPBE", "B3LYP"], "note": "Its relaxation moved far from the starting structure, so its bonding may differ from the real crystal's."}]}}